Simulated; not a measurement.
{"formula": "NaI", "space_group": "Fm-3m", "property": "formation and cohesive energy", "units": {"formation energy": "eV per atom", "cohesive energy": "eV per atom"}, "notes": ["A measured enthalpy of formation is usually for about 298 K, and from the elements in their standard states. It includes zero-point motion and the heat that the compound and its elements take up from 0 K, which a calculated formation energy leaves out.", "The measured volume is a single paper's, mostly at room temperature, and other papers' can differ from it by 1 or 2%.", "The starting structure is a measured one from the Crystallography Open Database, with 2 atoms in the primitive cell.", "A method without structure_from relaxed the crystal itself. Its time sums all of its runs on this crystal, with any search of magnetic orders. A method with structure_from starts from that ground state, whose runs its time leaves out, and so does one with relaxed_again_from, which then relaxes the crystal by its own method. Runs on elements and free atoms, which many crystals share, are mostly left out too. Machines differ, so like runs' times can differ severalfold. K-points are counted before symmetry."], "measured": [{"quantity": "enthalpy of formation", "value": -1.491, "conditions": "taken here to be of the form with space group Fm-3m", "source": "quoted on the web site chemlab.truman.edu"}, {"quantity": "cohesive energy", "value": 2.6, "conditions": "as an enthalpy, which we made from the first enthalpy of formation above and the elements' measured enthalpies of atomisation at 298 K", "source": "for the elements, Cox et al., CODATA Key Values for Thermodynamics, 1989", "remark": "Vibrations, and the free atoms' spin–orbit coupling, usually put such a value below the cohesive energy that is calculated without them, most of all with light or with heavy elements."}], "calculated": {"learned potentials": [{"method": "MACE-MPA-0 (a learned potential that was trained on PBE), at its own relaxed structure and not DFT's", "program": "UPET 0.3.1; MACE 0.3.16; ASE 3.30", "values": {"formation energy": -1.278}, "minus_measured": {"formation energy": 0.213}, "vCPU_hours": 0.2, "longest_run": "The learned potentials MACE-MPA-0, PET-MAD, PET-OMat and PET-OMATPES, relaxation in each (6 atoms): 36 s on 4 vCPUs (AMD EPYC)", "time_is_shared_with": ["PET-MAD", "PET-OMATPES", "PET-OMat"]}, {"method": "PET-MAD (a learned potential that was trained on r²SCAN), at its own relaxed structure and not DFT's", "program": "UPET 0.3.1; MACE 0.3.16; ASE 3.30", "values": {"formation energy": -1.489}, "minus_measured": {"formation energy": 0.002}, "vCPU_hours": 0.2, "longest_run": "The learned potentials MACE-MPA-0, PET-MAD, PET-OMat and PET-OMATPES, relaxation in each (6 atoms): 36 s on 4 vCPUs (AMD EPYC)", "time_is_shared_with": ["PET-OMATPES", "PET-OMat", "MACE-MPA-0"]}, {"method": "PET-OMat (a learned potential that was trained on PBE), at its own relaxed structure and not DFT's", "program": "UPET 0.3.1; MACE 0.3.16; ASE 3.30", "values": {"formation energy": -1.276}, "minus_measured": {"formation energy": 0.215}, "vCPU_hours": 0.2, "longest_run": "The learned potentials MACE-MPA-0, PET-MAD, PET-OMat and PET-OMATPES, relaxation in each (6 atoms): 36 s on 4 vCPUs (AMD EPYC)", "time_is_shared_with": ["PET-MAD", "PET-OMATPES", "MACE-MPA-0"]}, {"method": "PET-OMATPES (a learned potential that was trained on r²SCAN), at its own relaxed structure and not DFT's", "program": "UPET 0.3.1; MACE 0.3.16; ASE 3.30", "values": {"formation energy": -1.495}, "minus_measured": {"formation energy": -0.004}, "vCPU_hours": 0.2, "longest_run": "The learned potentials MACE-MPA-0, PET-MAD, PET-OMat and PET-OMATPES, relaxation in each (6 atoms): 36 s on 4 vCPUs (AMD EPYC)", "time_is_shared_with": ["PET-MAD", "PET-OMat", "MACE-MPA-0"]}], "the local density approximation": [{"method": "LDA", "program": "our DFT code", "notes": ["Its PAW files were made for PBE, and in tests two programs' LDA formation energies typically differed by 0.01 eV per atom, and by 0.02 in oxides."], "values": {"formation energy": -1.272}, "minus_measured": {"formation energy": 0.219}, "volume_above_measured_percent": -9.5, "vCPU_hours": 0.0089, "longest_run": "Our DFT code, LDA single point (2 atoms, 5×5×5 k-mesh, spin-polarised): 3 s on 4 vCPUs (Intel Xeon)"}], "GGAs": [{"method": "AM05", "program": "VASP 6.6.1", "values": {"formation energy": -1.239}, "minus_measured": {"formation energy": 0.252}, "volume_above_measured_percent": 1.9}, {"method": "BLYP", "program": "our DFT code", "values": {"formation energy": -1.357}, "minus_measured": {"formation energy": 0.134}, "volume_above_measured_percent": 9.1, "vCPU_hours": 0.023, "longest_run": "Our DFT code, BLYP relaxation (2 atoms, 5×5×5 k-mesh, 4 steps): 12 s on 4 vCPUs (Intel Xeon)"}, {"method": "PBE", "program": "VASP 6.6.1", "values": {"formation energy": -1.277}, "minus_measured": {"formation energy": 0.214}, "volume_above_measured_percent": 2.8}, {"method": "PBE", "program": "our DFT code", "values": {"formation energy": -1.28}, "minus_measured": {"formation energy": 0.211}, "volume_above_measured_percent": 2.7, "vCPU_hours": 0.0078, "longest_run": "Our DFT code, PBE single point (2 atoms, 5×5×5 k-mesh, spin-polarised): 2 s on 4 vCPUs (Intel Xeon)"}, {"method": "PBEsol", "program": "our DFT code", "values": {"formation energy": -1.262}, "minus_measured": {"formation energy": 0.229}, "volume_above_measured_percent": -3.1, "vCPU_hours": 0.014, "longest_run": "Our DFT code, PBEsol relaxation (2 atoms, 5×5×5 k-mesh, 4 steps): 9 s on 4 vCPUs (Intel Xeon)"}, {"method": "PBEsol", "program": "VASP 6.6.1", "values": {"formation energy": -1.258}, "minus_measured": {"formation energy": 0.233}, "volume_above_measured_percent": -2.6}, {"method": "revPBE", "program": "our DFT code", "values": {"formation energy": -1.272}, "minus_measured": {"formation energy": 0.219}, "volume_above_measured_percent": 10.1, "vCPU_hours": 0.018, "longest_run": "Our DFT code, revPBE relaxation (2 atoms, 8×8×8 k-mesh, 3 steps): 7 s on 4 vCPUs (Intel Xeon)"}, {"method": "RPBE", "program": "our DFT code", "values": {"formation energy": -1.269}, "minus_measured": {"formation energy": 0.222}, "volume_above_measured_percent": 11.1, "vCPU_hours": 0.027, "longest_run": "Our DFT code, RPBE relaxation (2 atoms, 8×8×8 k-mesh, 3 steps): 12 s on 4 vCPUs (Intel Xeon)"}], "GGAs with dispersion forces": [{"method": "BEEF-vdW", "program": "VASP 6.6.1", "values": {"formation energy": -1.318}, "minus_measured": {"formation energy": 0.173}, "volume_above_measured_percent": 3.0}, {"method": "optB86b-vdW", "program": "VASP 6.6.1", "values": {"formation energy": -1.317}, "minus_measured": {"formation energy": 0.174}, "volume_above_measured_percent": -1.7}, {"method": "optB88-vdW", "program": "VASP 6.6.1", "values": {"formation energy": -1.36}, "minus_measured": {"formation energy": 0.131}, "volume_above_measured_percent": -1.4}, {"method": "PBE+D3", "program": "our DFT code", "values": {"formation energy": -1.31}, "minus_measured": {"formation energy": 0.181}, "volume_above_measured_percent": -5.2, "vCPU_hours": 0.0089, "longest_run": "Our DFT code, PBE+D3 single point (2 atoms, 5×5×5 k-mesh, spin-polarised): 2 s on 4 vCPUs (Intel Xeon)"}, {"method": "rev-vdW-DF2", "program": "VASP 6.6.1", "values": {"formation energy": -1.304}, "minus_measured": {"formation energy": 0.187}, "volume_above_measured_percent": -1.4}, {"method": "revPBE+D3", "program": "our DFT code", "values": {"formation energy": -1.345}, "minus_measured": {"formation energy": 0.146}, "volume_above_measured_percent": -6.1, "vCPU_hours": 0.014, "longest_run": "Our DFT code, revPBE+D3 relaxation (2 atoms, 5×5×5 k-mesh, 4 steps): 6 s on 4 vCPUs (Intel Xeon)"}, {"method": "rVV10", "program": "VASP 6.6.1", "values": {"formation energy": -1.302}, "minus_measured": {"formation energy": 0.189}, "volume_above_measured_percent": -1.2}, {"method": "vdW-DF-cx", "program": "VASP 6.6.1", "values": {"formation energy": -1.305}, "minus_measured": {"formation energy": 0.186}, "volume_above_measured_percent": -0.4}, {"method": "vdW-DF2", "program": "VASP 6.6.1", "values": {"formation energy": -1.388}, "minus_measured": {"formation energy": 0.103}, "volume_above_measured_percent": 4.6}, {"method": "vdW-DF3-opt2", "program": "VASP 6.6.1", "values": {"formation energy": -1.295}, "minus_measured": {"formation energy": 0.196}, "volume_above_measured_percent": -2.9}, {"method": "BEEF-vdW, with its ensemble's spread", "program": "VASP 6.6.1", "relaxed_again_from": "r²SCAN+rVV10", "uncertainty_of_the_calculation": {"formation energy": 0.13}, "values": {"formation energy": -1.318}, "minus_measured": {"formation energy": 0.173}}], "meta-GGAs": [{"method": "LAK", "program": "VASP 6.6.1", "values": {"formation energy": -1.43}, "minus_measured": {"formation energy": 0.061}, "volume_above_measured_percent": 0.1}, {"method": "MS2", "program": "VASP 6.6.1", "values": {"formation energy": -1.342}, "minus_measured": {"formation energy": 0.149}, "volume_above_measured_percent": -1.5}, {"method": "OFR2", "program": "VASP 6.6.1", "notes": ["In our tests this functional took one or more elements, which it isn't run on, to energies that seem too low by over 0.1 eV per atom. A compound could do the same."], "values": {"formation energy": -1.338}, "minus_measured": {"formation energy": 0.153}, "volume_above_measured_percent": -4.3}, {"method": "revTPSS", "program": "VASP 6.6.1", "notes": ["In our tests this functional took one or more elements, which it isn't run on, to energies that seem too low by over 0.1 eV per atom. A compound could do the same."], "values": {"formation energy": -1.353}, "minus_measured": {"formation energy": 0.138}, "volume_above_measured_percent": 1.2}, {"method": "r²SCAN", "program": "our DFT code", "values": {"formation energy": -1.484, "cohesive energy": 2.65}, "minus_measured": {"formation energy": 0.007, "cohesive energy": 0.05}, "volume_above_measured_percent": -0.6, "vCPU_hours": 0.014, "longest_run": "Our DFT code, r²SCAN single point with band energies (2 atoms, 5×5×5 k-mesh, bands at 2 k-points): 5 s on 4 vCPUs (Intel Xeon)"}, {"method": "r²SCAN", "program": "VASP 6.6.1", "values": {"formation energy": -1.488, "cohesive energy": 2.65}, "minus_measured": {"formation energy": 0.003, "cohesive energy": 0.05}, "volume_above_measured_percent": -0.7}, {"method": "r²SCAN", "program": "ABINIT 10.8.3", "values": {"formation energy": -1.485}, "minus_measured": {"formation energy": 0.006}, "volume_above_measured_percent": 0.1}, {"method": "r²SCAN+D3", "program": "our DFT code", "values": {"formation energy": -1.498}, "minus_measured": {"formation energy": -0.007}, "volume_above_measured_percent": -3.8, "vCPU_hours": 0.024, "longest_run": "Our DFT code, r²SCAN+D3 single point with band energies (2 atoms, 5×5×5 k-mesh, bands at 47 k-points): 8 s on 4 vCPUs (Intel Xeon)"}, {"method": "r²SCAN+D4", "program": "our DFT code", "values": {"formation energy": -1.481}, "minus_measured": {"formation energy": 0.01}, "volume_above_measured_percent": -2.0, "vCPU_hours": 0.016, "longest_run": "Our DFT code, r²SCAN+D4 relaxation (2 atoms, 5×5×5 k-mesh, 4 steps): 4 s on 4 vCPUs (Intel Xeon)"}, {"method": "r²SCAN+rVV10", "program": "our DFT code", "values": {"formation energy": -1.472, "cohesive energy": 2.77}, "minus_measured": {"formation energy": 0.019, "cohesive energy": 0.17}, "volume_above_measured_percent": -3.5, "vCPU_hours": 0.027, "longest_run": "Our DFT code, r²SCAN+rVV10 single point with band energies (2 atoms, 5×5×5 k-mesh, bands at 47 k-points): 7 s on 4 vCPUs (Intel Xeon)"}, {"method": "r²SCAN-L", "program": "VASP 6.6.1", "notes": ["In our tests this functional took one or more elements, which it isn't run on, to energies that seem too low by over 0.1 eV per atom. A compound could do the same."], "values": {"formation energy": -1.426}, "minus_measured": {"formation energy": 0.065}, "volume_above_measured_percent": -1.9}, {"method": "SCAN", "program": "VASP 6.6.1", "values": {"formation energy": -1.446}, "minus_measured": {"formation energy": 0.045}, "volume_above_measured_percent": -1.8}, {"method": "r²SCAN+rVV10, corrected for spin–orbit coupling", "program": "our DFT code", "structure_from": "r²SCAN+rVV10", "spin_orbit_shift_from": {"formation energy": "r²SCAN+rVV10+SOC in our DFT code", "cohesive energy": "r²SCAN+rVV10+SOC in our DFT code"}, "values": {"formation energy": -1.457}, "minus_measured": {"formation energy": 0.034}, "vCPU_hours": 0.019, "longest_run": "Our DFT code, r²SCAN+rVV10+SOC single point with band energies (2 atoms, 5×5×5 k-mesh, with a search for the band edges over many further k-points): 11 s on 4 vCPUs (AMD EPYC)"}, {"method": "r²SCAN, corrected for spin–orbit coupling", "program": "our DFT code", "structure_from": "r²SCAN", "spin_orbit_shift_from": {"formation energy": "r²SCAN+SOC in our DFT code", "cohesive energy": "r²SCAN+SOC in our DFT code"}, "values": {"formation energy": -1.469}, "minus_measured": {"formation energy": 0.022}, "vCPU_hours": 0.029, "longest_run": "Our DFT code, r²SCAN+SOC single point with band energies (2 atoms, 5×5×5 k-mesh, bands at 6 k-points): 20 s on 4 vCPUs (Intel Xeon)"}], "hybrid functionals": [{"method": "B3LYP", "program": "our DFT code", "values": {"formation energy": -1.481}, "minus_measured": {"formation energy": 0.01}, "volume_above_measured_percent": 5.3, "vCPU_hours": 0.052, "longest_run": "Our DFT code, B3LYP relaxation (2 atoms, 4×4×4 k-mesh, 4 steps): 7 s on 16 vCPUs (Intel Xeon)"}, {"method": "HSE06", "program": "our DFT code", "values": {"formation energy": -1.41}, "minus_measured": {"formation energy": 0.081}, "volume_above_measured_percent": 1.0, "vCPU_hours": 0.23, "longest_run": "Our DFT code, HSE06 relaxation (2 atoms, 4×4×4 k-mesh, 4 steps): 43 s on 16 vCPUs (Intel Xeon)"}, {"method": "HSE06", "program": "VASP 6.6.1", "values": {"formation energy": -1.41}, "minus_measured": {"formation energy": 0.081}, "volume_above_measured_percent": 0.8}, {"method": "HSE06+D3", "program": "our DFT code", "values": {"formation energy": -1.458}, "minus_measured": {"formation energy": 0.033}, "volume_above_measured_percent": -8.6, "vCPU_hours": 0.33, "longest_run": "Our DFT code, HSE06+D3 relaxation (2 atoms, 4×4×4 k-mesh, 4 steps): 45 s on 16 vCPUs (Intel Xeon)"}, {"method": "HSEsol", "program": "our DFT code", "values": {"formation energy": -1.407}, "minus_measured": {"formation energy": 0.084}, "volume_above_measured_percent": -3.2, "vCPU_hours": 0.12, "longest_run": "Our DFT code, HSEsol relaxation (2 atoms, 4×4×4 k-mesh, 4 steps): 22 s on 16 vCPUs (Intel Xeon)"}, {"method": "PBE0", "program": "our DFT code", "values": {"formation energy": -1.425}, "minus_measured": {"formation energy": 0.066}, "volume_above_measured_percent": 0.7, "vCPU_hours": 0.08, "longest_run": "Our DFT code, PBE0 relaxation (2 atoms, 4×4×4 k-mesh, 4 steps): 9 s on 16 vCPUs (Intel Xeon)"}, {"method": "r²SCAN0", "program": "our DFT code", "values": {"formation energy": -1.553}, "minus_measured": {"formation energy": -0.062}, "volume_above_measured_percent": -0.9, "vCPU_hours": 0.082, "longest_run": "Our DFT code, r²SCAN0 relaxation (2 atoms, 4×4×4 k-mesh, 3 steps): 7 s on 16 vCPUs (Intel Xeon)"}, {"method": "r²SCANh", "program": "our DFT code", "values": {"formation energy": -1.514}, "minus_measured": {"formation energy": -0.023}, "volume_above_measured_percent": -0.6, "vCPU_hours": 0.05, "longest_run": "Our DFT code, r²SCAN single point with band energies (2 atoms, 5×5×5 k-mesh, bands at 2 k-points): 5 s on 4 vCPUs (Intel Xeon)"}, {"method": "HSE06, corrected for spin–orbit coupling", "program": "our DFT code", "structure_from": "HSE06", "spin_orbit_shift_from": {"formation energy": "r²SCAN+SOC in our DFT code"}, "values": {"formation energy": -1.396}, "minus_measured": {"formation energy": 0.095}, "vCPU_hours": 0.18, "longest_run": "Our DFT code, HSE06+SOC single point (2 atoms, 4×4×4 k-mesh): 34 s on 16 vCPUs (Intel Xeon)"}], "the RPA": [{"method": "RPA", "program": "VASP 6.6.1", "structure_from": "r²SCAN+rVV10", "uncertainty_of_the_calculation": {"formation energy": 0.03, "cohesive energy": 0.05}, "notes": ["The RPA's orbitals, r²SCAN's and not PBEsol's, were chosen here partly because they matched measured energies and volumes slightly better, in tests that may have included this crystal.", "In our tests on seven salts of Na, the RPA's formation energies on r²SCAN's orbitals were lower in VASP than in a second program, by 0.02 to 0.04 eV per atom."], "values": {"formation energy": -1.55, "cohesive energy": 2.64}, "minus_measured": {"formation energy": -0.06, "cohesive energy": 0.04}}], "quantum Monte Carlo and coupled clusters": [{"method": "AFQMC", "program": "Our DFT code; VASP 6.6.1", "structure_from": "r²SCAN+rVV10", "uncertainty_of_the_calculation": {"cohesive energy": 0.06}, "notes": ["Our DFT code calculated the energy by auxiliary-field quantum Monte Carlo (AFQMC) for the structure that r²SCAN+rVV10 relaxed, in a supercell of 8 atoms at one k-point, with a basis made from PBEsol's orbitals. VASP carried it to the infinite crystal by the random-phase approximation (RPA) on Hartree–Fock orbitals."], "values": {"cohesive energy": 2.78}, "minus_measured": {"cohesive energy": 0.18}}, {"method": "diffusion Monte Carlo", "program": "QMCPACK 4.4.0; Quantum ESPRESSO 7.5", "structure_from": "r²SCAN+rVV10", "uncertainty_of_the_calculation": {"cohesive energy": 0.07}, "notes": ["Spin–orbit coupling, which is left out, lowers the free atoms by about 0.16 eV per atom, by measured or calculated levels, so the cohesive energy of NaI is too high by up to about that much, here and in a functional alike."], "values": {"cohesive energy": 2.76}, "minus_measured": {"cohesive energy": 0.16}}]}}